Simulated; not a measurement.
{"formula": "CeIn3", "space_group": "Pm-3m", "property": "Sommerfeld coefficient", "units": {"Sommerfeld coefficient": "mJ/(mol K²)"}, "notes": ["A measured coefficient includes the enhancement of the electrons' mass by phonons and by spin fluctuations.", "The measured volume is a single paper's, mostly at room temperature, and other papers' can differ from it by 1 or 2%.", "A value from a ground state's bands leaves out spin–orbit coupling.", "The starting structure is a measured one from the Crystallography Open Database, with 4 atoms in the primitive cell.", "Each ground state has the lowest of a few collinear magnetic orders, which needn't be the real crystal's.", "A method without structure_from relaxed the crystal itself. Its time sums all of its runs on this crystal, with any search of magnetic orders. A method with structure_from starts from that ground state, whose runs its time leaves out, and so does one with relaxed_again_from, which then relaxes the crystal by its own method. Runs on elements and free atoms, which many crystals share, are mostly left out too. Machines differ, so like runs' times can differ severalfold. K-points are counted before symmetry."], "measured": [{"quantity": "Sommerfeld coefficient", "value": 136, "conditions": "in the antiferromagnetic state, from the heat capacity", "source": "quoted by Cornelius et al., arXiv:cond-mat/0104446, 2001"}], "calculated": {"the local density approximation": [{"method": "LDA's bands alone, averaged over about 0.1 eV", "program": "our DFT code", "qualified_as": {"Sommerfeld coefficient": "in its own antiferromagnetic order"}, "values": {"Sommerfeld coefficient": 14.6}, "minus_measured": {"Sommerfeld coefficient": -121.4}, "volume_above_measured_percent": -7.4, "magnetic_order": "antiferromagnetic, undecided", "vCPU_hours": 0.8, "longest_run": "Our DFT code, LDA single point (8 atoms, 1,728 k-points, spin-polarised): 1.7 min on 16 vCPUs (Intel Xeon)"}], "GGAs": [{"method": "AM05's bands alone, averaged over about 0.1 eV", "program": "VASP 6.6.1", "qualified_as": {"Sommerfeld coefficient": "in its own antiferromagnetic order"}, "values": {"Sommerfeld coefficient": 14.9}, "minus_measured": {"Sommerfeld coefficient": -121.1}, "volume_above_measured_percent": -4.2, "magnetic_order": "antiferromagnetic, undecided"}, {"method": "BLYP's bands alone, averaged over about 0.1 eV", "program": "our DFT code", "qualified_as": {"Sommerfeld coefficient": "in its own antiferromagnetic order"}, "values": {"Sommerfeld coefficient": 25.0}, "minus_measured": {"Sommerfeld coefficient": -111.0}, "volume_above_measured_percent": 10.6, "magnetic_order": "antiferromagnetic, undecided", "vCPU_hours": 0.78, "longest_run": "Our DFT code, BLYP relaxation (4 atoms, 2,048 k-points, spin-polarised, 3 steps): 64 s on 16 vCPUs (Intel Xeon)"}, {"method": "PBE's bands alone, averaged over about 0.1 eV", "program": "VASP 6.6.1", "qualified_as": {"Sommerfeld coefficient": "in its own antiferromagnetic order"}, "values": {"Sommerfeld coefficient": 14.8}, "minus_measured": {"Sommerfeld coefficient": -121.2}, "volume_above_measured_percent": 1.7, "magnetic_order": "antiferromagnetic"}, {"method": "PBE's bands alone, averaged over about 0.1 eV", "program": "our DFT code", "qualified_as": {"Sommerfeld coefficient": "in its own antiferromagnetic order"}, "values": {"Sommerfeld coefficient": 16.6}, "minus_measured": {"Sommerfeld coefficient": -119.4}, "volume_above_measured_percent": 1.6, "magnetic_order": "antiferromagnetic", "vCPU_hours": 0.61, "longest_run": "Our DFT code, PBE single point with band energies (8 atoms, 1,024 k-points, bands at 121 k-points, spin-polarised): 71 s on 16 vCPUs (Intel Xeon)"}, {"method": "PBEsol's bands alone, averaged over about 0.1 eV", "program": "our DFT code", "qualified_as": {"Sommerfeld coefficient": "in its own antiferromagnetic order"}, "values": {"Sommerfeld coefficient": 14.6}, "minus_measured": {"Sommerfeld coefficient": -121.4}, "volume_above_measured_percent": -4.3, "magnetic_order": "antiferromagnetic", "vCPU_hours": 0.28, "longest_run": "Our DFT code, PBEsol single point (8 atoms, 1,000 k-points, spin-polarised): 38 s on 4 vCPUs (AMD EPYC)"}, {"method": "PBEsol's bands alone, averaged over about 0.1 eV", "program": "VASP 6.6.1", "qualified_as": {"Sommerfeld coefficient": "in its own antiferromagnetic order"}, "values": {"Sommerfeld coefficient": 14.2}, "minus_measured": {"Sommerfeld coefficient": -121.8}, "volume_above_measured_percent": -4.3, "magnetic_order": "antiferromagnetic"}, {"method": "revPBE's bands alone, averaged over about 0.1 eV", "program": "our DFT code", "qualified_as": {"Sommerfeld coefficient": "in its own antiferromagnetic order"}, "values": {"Sommerfeld coefficient": 17.5}, "minus_measured": {"Sommerfeld coefficient": -118.5}, "volume_above_measured_percent": 4.4, "magnetic_order": "antiferromagnetic", "vCPU_hours": 0.95, "longest_run": "Our DFT code, revPBE single point (8 atoms, 250 k-points, spin-polarised, light settings): 77 s on 16 vCPUs (Intel Xeon)"}, {"method": "RPBE's bands alone, averaged over about 0.1 eV", "program": "our DFT code", "qualified_as": {"Sommerfeld coefficient": "in its own antiferromagnetic order"}, "values": {"Sommerfeld coefficient": 17.9}, "minus_measured": {"Sommerfeld coefficient": -118.1}, "volume_above_measured_percent": 5.6, "magnetic_order": "antiferromagnetic", "vCPU_hours": 0.44, "longest_run": "Our DFT code, RPBE single point with band energies (8 atoms, 1,024 k-points, bands at 121 k-points, spin-polarised): 34 s on 16 vCPUs (AMD EPYC)"}], "GGAs with dispersion forces": [{"method": "BEEF-vdW's bands alone, averaged over about 0.1 eV", "program": "VASP 6.6.1", "qualified_as": {"Sommerfeld coefficient": "in its own antiferromagnetic order"}, "values": {"Sommerfeld coefficient": 21.1}, "minus_measured": {"Sommerfeld coefficient": -114.9}, "volume_above_measured_percent": 5.1, "magnetic_order": "antiferromagnetic"}, {"method": "optB86b-vdW's bands alone, averaged over about 0.1 eV", "program": "VASP 6.6.1", "qualified_as": {"Sommerfeld coefficient": "in its own antiferromagnetic order"}, "values": {"Sommerfeld coefficient": 14.2}, "minus_measured": {"Sommerfeld coefficient": -121.8}, "volume_above_measured_percent": -1.4, "magnetic_order": "antiferromagnetic"}, {"method": "optB88-vdW's bands alone, averaged over about 0.1 eV", "program": "VASP 6.6.1", "qualified_as": {"Sommerfeld coefficient": "in its own antiferromagnetic order"}, "values": {"Sommerfeld coefficient": 15.0}, "minus_measured": {"Sommerfeld coefficient": -121.0}, "volume_above_measured_percent": 1.4, "magnetic_order": "antiferromagnetic"}, {"method": "PBE+D3's bands alone, averaged over about 0.1 eV", "program": "our DFT code", "qualified_as": {"Sommerfeld coefficient": "in its own antiferromagnetic order"}, "values": {"Sommerfeld coefficient": 14.7}, "minus_measured": {"Sommerfeld coefficient": -121.3}, "volume_above_measured_percent": -2.8, "magnetic_order": "antiferromagnetic", "vCPU_hours": 0.44, "longest_run": "Our DFT code, PBE+D3 relaxation (4 atoms, 2,000 k-points, spin-polarised, 4 steps): 75 s on 4 vCPUs (Intel Xeon)"}, {"method": "rev-vdW-DF2's bands alone, averaged over about 0.1 eV", "program": "VASP 6.6.1", "qualified_as": {"Sommerfeld coefficient": "in its own antiferromagnetic order"}, "values": {"Sommerfeld coefficient": 14.3}, "minus_measured": {"Sommerfeld coefficient": -121.7}, "volume_above_measured_percent": -0.8, "magnetic_order": "antiferromagnetic"}, {"method": "revPBE+D3's bands alone, averaged over about 0.1 eV", "program": "our DFT code", "qualified_as": {"Sommerfeld coefficient": "in its own antiferromagnetic order"}, "values": {"Sommerfeld coefficient": 14.4}, "minus_measured": {"Sommerfeld coefficient": -121.6}, "volume_above_measured_percent": -4.0, "magnetic_order": "antiferromagnetic", "vCPU_hours": 0.26, "longest_run": "Our DFT code, revPBE+D3 single point (8 atoms, 1,000 k-points, spin-polarised): 41 s on 4 vCPUs (AMD EPYC)"}, {"method": "rVV10's bands alone, averaged over about 0.1 eV", "program": "VASP 6.6.1", "qualified_as": {"Sommerfeld coefficient": "in its own antiferromagnetic order"}, "values": {"Sommerfeld coefficient": 16.9}, "minus_measured": {"Sommerfeld coefficient": -119.1}, "volume_above_measured_percent": 3.8, "magnetic_order": "antiferromagnetic"}, {"method": "vdW-DF-cx's bands alone, averaged over about 0.1 eV", "program": "VASP 6.6.1", "qualified_as": {"Sommerfeld coefficient": "in its own antiferromagnetic order"}, "values": {"Sommerfeld coefficient": 14.0}, "minus_measured": {"Sommerfeld coefficient": -122.0}, "volume_above_measured_percent": -3.4, "magnetic_order": "antiferromagnetic"}, {"method": "vdW-DF3-opt2's bands alone, averaged over about 0.1 eV", "program": "VASP 6.6.1", "qualified_as": {"Sommerfeld coefficient": "in its own antiferromagnetic order"}, "values": {"Sommerfeld coefficient": 14.2}, "minus_measured": {"Sommerfeld coefficient": -121.8}, "volume_above_measured_percent": -1.4, "magnetic_order": "antiferromagnetic"}], "meta-GGAs": [{"method": "LAK's bands alone, averaged over about 0.1 eV", "program": "VASP 6.6.1", "qualified_as": {"Sommerfeld coefficient": "in its own antiferromagnetic order"}, "values": {"Sommerfeld coefficient": 6.0}, "minus_measured": {"Sommerfeld coefficient": -130.0}, "volume_above_measured_percent": 9.0, "magnetic_order": "antiferromagnetic, undecided"}, {"method": "revTPSS's bands alone, averaged over about 0.1 eV", "program": "VASP 6.6.1", "qualified_as": {"Sommerfeld coefficient": "in its own antiferromagnetic order"}, "values": {"Sommerfeld coefficient": 12.9}, "minus_measured": {"Sommerfeld coefficient": -123.1}, "volume_above_measured_percent": -4.4, "magnetic_order": "antiferromagnetic"}, {"method": "r²SCAN's bands alone, averaged over about 0.1 eV", "program": "our DFT code", "qualified_as": {"Sommerfeld coefficient": "in its own antiferromagnetic order"}, "values": {"Sommerfeld coefficient": 13.5}, "minus_measured": {"Sommerfeld coefficient": -122.5}, "volume_above_measured_percent": 0.4, "magnetic_order": "antiferromagnetic", "vCPU_hours": 0.83, "longest_run": "Our DFT code, r²SCAN single point (8 atoms, 432 k-points, spin-polarised): 99 s on 4 vCPUs (AMD EPYC)"}, {"method": "r²SCAN's bands alone, averaged over about 0.1 eV", "program": "VASP 6.6.1", "qualified_as": {"Sommerfeld coefficient": "in its own antiferromagnetic order"}, "values": {"Sommerfeld coefficient": 13.8}, "minus_measured": {"Sommerfeld coefficient": -122.2}, "volume_above_measured_percent": 0.6, "magnetic_order": "antiferromagnetic, undecided"}, {"method": "r²SCAN+D3's bands alone, averaged over about 0.1 eV", "program": "our DFT code", "qualified_as": {"Sommerfeld coefficient": "in its own antiferromagnetic order"}, "values": {"Sommerfeld coefficient": 13.1}, "minus_measured": {"Sommerfeld coefficient": -122.9}, "volume_above_measured_percent": -1.7, "magnetic_order": "antiferromagnetic", "vCPU_hours": 0.96, "longest_run": "Our DFT code, r²SCAN+D3 single point (8 atoms, 432 k-points, spin-polarised): 74 s on 4 vCPUs (AMD EPYC)"}, {"method": "r²SCAN+D4's bands alone, averaged over about 0.1 eV", "program": "our DFT code", "qualified_as": {"Sommerfeld coefficient": "in its own antiferromagnetic order"}, "values": {"Sommerfeld coefficient": 13.3}, "minus_measured": {"Sommerfeld coefficient": -122.7}, "volume_above_measured_percent": -0.8, "magnetic_order": "antiferromagnetic", "vCPU_hours": 0.85, "longest_run": "Our DFT code, r²SCAN+D4 single point (8 atoms, 432 k-points, spin-polarised): 82 s on 4 vCPUs (AMD EPYC)"}, {"method": "r²SCAN+rVV10's bands alone, averaged over about 0.1 eV", "program": "our DFT code", "qualified_as": {"Sommerfeld coefficient": "in its own antiferromagnetic order"}, "values": {"Sommerfeld coefficient": 13.1}, "minus_measured": {"Sommerfeld coefficient": -122.9}, "volume_above_measured_percent": -1.6, "magnetic_order": "antiferromagnetic", "vCPU_hours": 0.92, "longest_run": "Our DFT code, r²SCAN+rVV10 relaxation (8 atoms, 432 k-points, spin-polarised, 4 steps): 44 s on 16 vCPUs (Intel Xeon)"}, {"method": "SCAN's bands alone, averaged over about 0.1 eV", "program": "VASP 6.6.1", "qualified_as": {"Sommerfeld coefficient": "in its own antiferromagnetic order"}, "values": {"Sommerfeld coefficient": 13.5}, "minus_measured": {"Sommerfeld coefficient": -122.5}, "volume_above_measured_percent": -1.0, "magnetic_order": "antiferromagnetic"}]}, "without_a_value": [{"methods": ["r²SCAN0 in our DFT code"], "why": "It gave no result. The electrons lost their state as the crystal relaxed in r²SCAN0."}, {"methods": ["vdW-DF2 in VASP", "MS2 in VASP"], "why": "It gave no result. The electrons settled in another state when the bands were calculated."}, {"methods": ["r²SCAN in ABINIT"], "why": "Our set-up doesn't run it."}, {"methods": ["r²SCAN-L in VASP"], "why": "Our set-up doesn't run it."}, {"methods": ["OFR2 in VASP"], "why": "Our set-up doesn't run it."}]}